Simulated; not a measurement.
{"formula": "ZrC", "space_group": "Fm-3m", "property": "cell", "units": {"volume": "Å³ per atom", "a": "Å"}, "notes": ["The measured volume is a single paper's, mostly at room temperature, and other papers' can differ from it by 1 or 2%.", "A calculated cell leaves out zero-point and thermal expansion, unless its method names them.", "The starting structure is a measured one from the Crystallography Open Database, with 2 atoms in the primitive cell.", "A method without structure_from relaxed the crystal itself. Its time sums all of its runs on this crystal, with any search of magnetic orders. A method with structure_from starts from that ground state, whose runs its time leaves out, and so does one with relaxed_again_from, which then relaxes the crystal by its own method. Runs on elements and free atoms, which many crystals share, are mostly left out too. Machines differ, so like runs' times can differ severalfold. K-points are counted before symmetry."], "measured": [{"quantity": "volume", "value": 12.98, "conditions": "at 298 K", "source": "Journal of Solid State Chemistry, 2012; COD 1562921"}, {"quantity": "a", "value": 4.7, "conditions": "at 298 K", "source": "Journal of Solid State Chemistry, 2012; COD 1562921"}], "calculated": {"learned potentials": [{"method": "MACE-MPA-0 (a learned potential that was trained on PBE), at its own relaxed structure and not DFT's", "program": "UPET 0.3.1; MACE 0.3.16; ASE 3.30", "calculation": "a look by learned potentials", "values": {"volume": 13.22}, "minus_measured": {"volume": 0.24}, "vCPU_hours": 0.15, "longest_run": "The learned potentials MACE-MPA-0, PET-MAD, PET-OMat and PET-OMATPES, relaxation in each (38 atoms): 34 s on 4 vCPUs (AMD EPYC)", "time_is_shared_with": ["PET-MAD", "PET-OMATPES", "PET-OMat"]}, {"method": "PET-MAD (a learned potential that was trained on r²SCAN), at its own relaxed structure and not DFT's", "program": "UPET 0.3.1; MACE 0.3.16; ASE 3.30", "calculation": "a look by learned potentials", "values": {"volume": 13.18}, "minus_measured": {"volume": 0.2}, "vCPU_hours": 0.15, "longest_run": "The learned potentials MACE-MPA-0, PET-MAD, PET-OMat and PET-OMATPES, relaxation in each (38 atoms): 34 s on 4 vCPUs (AMD EPYC)", "time_is_shared_with": ["PET-OMATPES", "PET-OMat", "MACE-MPA-0"]}, {"method": "PET-OMat (a learned potential that was trained on PBE), at its own relaxed structure and not DFT's", "program": "UPET 0.3.1; MACE 0.3.16; ASE 3.30", "calculation": "a look by learned potentials", "values": {"volume": 13.06}, "minus_measured": {"volume": 0.08}, "vCPU_hours": 0.15, "longest_run": "The learned potentials MACE-MPA-0, PET-MAD, PET-OMat and PET-OMATPES, relaxation in each (38 atoms): 34 s on 4 vCPUs (AMD EPYC)", "time_is_shared_with": ["PET-MAD", "PET-OMATPES", "MACE-MPA-0"]}, {"method": "PET-OMATPES (a learned potential that was trained on r²SCAN), at its own relaxed structure and not DFT's", "program": "UPET 0.3.1; MACE 0.3.16; ASE 3.30", "calculation": "a look by learned potentials", "values": {"volume": 13.09}, "minus_measured": {"volume": 0.11}, "vCPU_hours": 0.15, "longest_run": "The learned potentials MACE-MPA-0, PET-MAD, PET-OMat and PET-OMATPES, relaxation in each (38 atoms): 34 s on 4 vCPUs (AMD EPYC)", "time_is_shared_with": ["PET-MAD", "PET-OMat", "MACE-MPA-0"]}], "the local density approximation": [{"method": "LDA", "program": "our DFT code", "values": {"volume": 12.5, "a": 4.642}, "minus_measured": {"volume": -0.48, "a": -0.058}, "volume_above_measured_percent": -3.7, "vCPU_hours": 0.016, "longest_run": "Our DFT code, LDA relaxation (2 atoms, 20×20×20 k-mesh, 4 steps): 4 s on 4 vCPUs (Intel Xeon)"}], "GGAs": [{"method": "BLYP", "program": "our DFT code", "values": {"volume": 13.49, "a": 4.761}, "minus_measured": {"volume": 0.51, "a": 0.061}, "volume_above_measured_percent": 3.9, "vCPU_hours": 0.017, "longest_run": "Our DFT code, BLYP relaxation (2 atoms, 20×20×20 k-mesh, 4 steps): 5 s on 4 vCPUs (Intel Xeon)"}, {"method": "PBE", "program": "VASP 6.6.1", "values": {"volume": 13.06, "a": 4.71}, "minus_measured": {"volume": 0.08, "a": 0.01}, "volume_above_measured_percent": 0.6}, {"method": "PBE", "program": "our DFT code", "values": {"volume": 13.05, "a": 4.709}, "minus_measured": {"volume": 0.07, "a": 0.009}, "volume_above_measured_percent": 0.6, "vCPU_hours": 0.067, "longest_run": "Our DFT code, PBE relaxation (2 atoms, 20×20×20 k-mesh, 4 steps): 19 s on 4 vCPUs (Intel Xeon)"}, {"method": "PBEsol", "program": "our DFT code", "values": {"volume": 12.72, "a": 4.669}, "minus_measured": {"volume": -0.26, "a": -0.031}, "volume_above_measured_percent": -2.0, "vCPU_hours": 0.017, "longest_run": "Our DFT code, PBEsol relaxation (2 atoms, 15×15×15 k-mesh, 5 steps): 4 s on 4 vCPUs (Intel Xeon)"}, {"method": "PBEsol", "program": "VASP 6.6.1", "values": {"volume": 12.73, "a": 4.67}, "minus_measured": {"volume": -0.25, "a": -0.03}, "volume_above_measured_percent": -1.9}, {"method": "revPBE", "program": "our DFT code", "values": {"volume": 13.2, "a": 4.726}, "minus_measured": {"volume": 0.22, "a": 0.026}, "volume_above_measured_percent": 1.7, "vCPU_hours": 0.022, "longest_run": "Our DFT code, revPBE relaxation (2 atoms, 20×20×20 k-mesh, 4 steps): 7 s on 4 vCPUs (Intel Xeon)"}, {"method": "RPBE", "program": "our DFT code", "values": {"volume": 13.25, "a": 4.733}, "minus_measured": {"volume": 0.27, "a": 0.033}, "volume_above_measured_percent": 2.1, "vCPU_hours": 0.024, "longest_run": "Our DFT code, RPBE relaxation (2 atoms, 20×20×20 k-mesh, 4 steps): 13 s on 4 vCPUs (Intel Xeon)"}, {"method": "PBEsol, at 300 K with vibrations, on the crystal relaxed again in that", "program": "Our DFT code; the learned potential PET-OMAD; the learned potential PET-MAD; the learned potential PET-OMat", "relaxed_again_from": "r²SCAN", "calculation": "quasi-harmonic phonons", "notes": ["Learned potentials only chose its wavevectors and screened its stability."], "values": {"volume": 12.83}, "details": {"volume": "and 12.72 without them"}, "minus_measured": {"volume": -0.15}, "vCPU_hours": 0.29, "longest_run": "Our DFT code, PBEsol single point (8 atoms, 300 k-points): 14 s on 4 vCPUs (Intel Xeon)"}], "GGAs with dispersion forces": [{"method": "BEEF-vdW", "program": "VASP 6.6.1", "values": {"volume": 13.08, "a": 4.712}, "minus_measured": {"volume": 0.1, "a": 0.012}, "volume_above_measured_percent": 0.8}, {"method": "optB86b-vdW", "program": "VASP 6.6.1", "values": {"volume": 12.93, "a": 4.694}, "minus_measured": {"volume": -0.05, "a": -0.006}, "volume_above_measured_percent": -0.4}, {"method": "optB88-vdW", "program": "VASP 6.6.1", "values": {"volume": 13.07, "a": 4.711}, "minus_measured": {"volume": 0.09, "a": 0.011}, "volume_above_measured_percent": 0.7}, {"method": "PBE+D3", "program": "our DFT code", "values": {"volume": 12.76, "a": 4.673}, "minus_measured": {"volume": -0.22, "a": -0.027}, "volume_above_measured_percent": -1.7, "vCPU_hours": 0.053, "longest_run": "Our DFT code, PBE+D3 relaxation (2 atoms, 15×15×15 k-mesh, 5 steps): 17 s on 4 vCPUs (Intel Xeon)"}, {"method": "rev-vdW-DF2", "program": "VASP 6.6.1", "values": {"volume": 12.94, "a": 4.695}, "minus_measured": {"volume": -0.04, "a": -0.005}, "volume_above_measured_percent": -0.3}, {"method": "revPBE+D3", "program": "our DFT code", "values": {"volume": 12.63, "a": 4.658}, "minus_measured": {"volume": -0.35, "a": -0.042}, "volume_above_measured_percent": -2.7, "vCPU_hours": 0.022, "longest_run": "Our DFT code, revPBE+D3 relaxation (2 atoms, 20×20×20 k-mesh, 4 steps): 7 s on 4 vCPUs (Intel Xeon)"}, {"method": "rVV10", "program": "VASP 6.6.1", "values": {"volume": 13.32, "a": 4.74}, "minus_measured": {"volume": 0.34, "a": 0.04}, "volume_above_measured_percent": 2.6}, {"method": "vdW-DF-cx", "program": "VASP 6.6.1", "values": {"volume": 12.83, "a": 4.682}, "minus_measured": {"volume": -0.15, "a": -0.018}, "volume_above_measured_percent": -1.2}, {"method": "vdW-DF2", "program": "VASP 6.6.1", "values": {"volume": 13.75, "a": 4.792}, "minus_measured": {"volume": 0.77, "a": 0.092}, "volume_above_measured_percent": 6.0}, {"method": "vdW-DF3-opt2", "program": "VASP 6.6.1", "values": {"volume": 12.9, "a": 4.69}, "minus_measured": {"volume": -0.08, "a": -0.01}, "volume_above_measured_percent": -0.6}], "meta-GGAs": [{"method": "LAK", "program": "VASP 6.6.1", "values": {"volume": 13.36, "a": 4.746}, "minus_measured": {"volume": 0.38, "a": 0.046}, "volume_above_measured_percent": 3.0}, {"method": "MS2", "program": "VASP 6.6.1", "values": {"volume": 12.95, "a": 4.697}, "minus_measured": {"volume": -0.03, "a": -0.003}, "volume_above_measured_percent": -0.2}, {"method": "OFR2", "program": "VASP 6.6.1", "values": {"volume": 12.98, "a": 4.7}, "minus_measured": {"volume": 0.0, "a": 0.0}, "volume_above_measured_percent": 0.0}, {"method": "revTPSS", "program": "VASP 6.6.1", "values": {"volume": 12.95, "a": 4.697}, "minus_measured": {"volume": -0.03, "a": -0.003}, "volume_above_measured_percent": -0.2}, {"method": "r²SCAN", "program": "our DFT code", "values": {"volume": 13.07, "a": 4.711}, "minus_measured": {"volume": 0.09, "a": 0.011}, "volume_above_measured_percent": 0.7, "vCPU_hours": 0.024, "longest_run": "Our DFT code, r²SCAN relaxation (2 atoms, 15×15×15 k-mesh, 4 steps): 6 s on 4 vCPUs (Intel Xeon)"}, {"method": "r²SCAN", "program": "VASP 6.6.1", "values": {"volume": 13.08, "a": 4.712}, "minus_measured": {"volume": 0.1, "a": 0.012}, "volume_above_measured_percent": 0.8}, {"method": "r²SCAN", "program": "ABINIT 10.8.3", "values": {"volume": 13.06, "a": 4.71}, "minus_measured": {"volume": 0.08, "a": 0.01}, "volume_above_measured_percent": 0.7}, {"method": "r²SCAN+D3", "program": "our DFT code", "values": {"volume": 12.94, "a": 4.695}, "minus_measured": {"volume": -0.04, "a": -0.005}, "volume_above_measured_percent": -0.3, "vCPU_hours": 0.036, "longest_run": "Our DFT code, r²SCAN+D3 relaxation (2 atoms, 15×15×15 k-mesh, 5 steps): 11 s on 4 vCPUs (Intel Xeon)"}, {"method": "r²SCAN+D4", "program": "our DFT code", "values": {"volume": 13.01, "a": 4.704}, "minus_measured": {"volume": 0.03, "a": 0.004}, "volume_above_measured_percent": 0.2, "vCPU_hours": 0.028, "longest_run": "Our DFT code, r²SCAN+D4 relaxation (2 atoms, 20×20×20 k-mesh, 4 steps): 9 s on 4 vCPUs (Intel Xeon)"}, {"method": "r²SCAN+rVV10", "program": "our DFT code", "values": {"volume": 13.0, "a": 4.703}, "minus_measured": {"volume": 0.02, "a": 0.003}, "volume_above_measured_percent": 0.2, "vCPU_hours": 0.037, "longest_run": "Our DFT code, r²SCAN+rVV10 relaxation (2 atoms, 15×15×15 k-mesh, 5 steps): 11 s on 4 vCPUs (Intel Xeon)"}, {"method": "r²SCAN-L", "program": "VASP 6.6.1", "values": {"volume": 13.04, "a": 4.708}, "minus_measured": {"volume": 0.06, "a": 0.008}, "volume_above_measured_percent": 0.5}, {"method": "SCAN", "program": "VASP 6.6.1", "values": {"volume": 13.05, "a": 4.709}, "minus_measured": {"volume": 0.07, "a": 0.009}, "volume_above_measured_percent": 0.6}, {"method": "r²SCAN, at 300 K with vibrations", "program": "Our DFT code; the learned potential PET-OMAD; the learned potential PET-MAD; the learned potential PET-OMat", "structure_from": "r²SCAN", "calculation": "quasi-harmonic phonons", "notes": ["Learned potentials only chose its wavevectors and screened its stability."], "values": {"volume": 13.18}, "details": {"volume": "and 13.07 without them"}, "minus_measured": {"volume": 0.2}, "vCPU_hours": 0.46, "longest_run": "Our DFT code, r²SCAN single point (8 atoms, 300 k-points): 36 s on 4 vCPUs (Intel Xeon)"}], "hybrid functionals": [{"method": "B3LYP", "program": "our DFT code", "values": {"volume": 13.27, "a": 4.735}, "minus_measured": {"volume": 0.29, "a": 0.035}, "volume_above_measured_percent": 2.2, "vCPU_hours": 0.58, "longest_run": "Our DFT code, B3LYP relaxation (2 atoms, 12×12×12 k-mesh, 4 steps): 2.1 min on 16 vCPUs (Intel Xeon)"}, {"method": "HSE06", "program": "our DFT code", "values": {"volume": 12.9, "a": 4.691}, "minus_measured": {"volume": -0.08, "a": -0.009}, "volume_above_measured_percent": -0.6, "vCPU_hours": 0.95, "longest_run": "Our DFT code, HSE06 relaxation (2 atoms, 12×12×12 k-mesh, 4 steps): 3.5 min on 16 vCPUs (Intel Xeon)"}, {"method": "HSE06", "program": "VASP 6.6.1", "values": {"volume": 12.9, "a": 4.691}, "minus_measured": {"volume": -0.08, "a": -0.009}, "volume_above_measured_percent": -0.6}, {"method": "HSE06+D3", "program": "our DFT code", "values": {"volume": 12.52, "a": 4.644}, "minus_measured": {"volume": -0.46, "a": -0.056}, "volume_above_measured_percent": -3.5, "vCPU_hours": 0.46, "longest_run": "Our DFT code, HSE06+D3 relaxation (2 atoms, 12×12×12 k-mesh, 5 steps): 95 s on 16 vCPUs (Intel Xeon)"}, {"method": "HSEsol", "program": "our DFT code", "values": {"volume": 12.7, "a": 4.666}, "minus_measured": {"volume": -0.28, "a": -0.034}, "volume_above_measured_percent": -2.2, "vCPU_hours": 0.39, "longest_run": "Our DFT code, HSEsol relaxation (2 atoms, 12×12×12 k-mesh, 5 steps): 81 s on 16 vCPUs (Intel Xeon)"}, {"method": "PBE0", "program": "our DFT code", "values": {"volume": 12.91, "a": 4.692}, "minus_measured": {"volume": -0.07, "a": -0.008}, "volume_above_measured_percent": -0.5, "vCPU_hours": 0.34, "longest_run": "Our DFT code, PBE0 relaxation (2 atoms, 12×12×12 k-mesh, 4 steps): 71 s on 16 vCPUs (Intel Xeon)"}, {"method": "r²SCAN0", "program": "our DFT code", "values": {"volume": 12.96, "a": 4.698}, "minus_measured": {"volume": -0.02, "a": -0.002}, "volume_above_measured_percent": -0.1, "vCPU_hours": 0.59, "longest_run": "Our DFT code, r²SCAN0 relaxation (2 atoms, 12×12×12 k-mesh, 4 steps): 2.1 min on 16 vCPUs (Intel Xeon)"}, {"method": "r²SCANh", "program": "our DFT code", "values": {"volume": 13.02, "a": 4.706}, "minus_measured": {"volume": 0.04, "a": 0.006}, "volume_above_measured_percent": 0.4, "vCPU_hours": 0.38, "longest_run": "Our DFT code, r²SCANh relaxation (2 atoms, 12×12×12 k-mesh, 4 steps): 80 s on 16 vCPUs (Intel Xeon)"}]}, "without_a_value": [{"methods": ["AM05 in VASP"], "why": "It gave no result. The electrons did not reach self-consistency."}, {"methods": ["AFQMC on the volume, on r²SCAN in our DFT code"], "why": "Our set-up doesn't run it: As it's set up here, AFQMC walks closed shells at one k-point, so it takes only an insulator without moments, and this crystal isn't one."}]}